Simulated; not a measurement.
{"formula": "Na3Sb", "space_group": "P6_3/mmc", "property": "cell", "units": {"volume": "Å³ per atom", "a": "Å", "c": "Å"}, "notes": ["The measured volume is a single paper's, mostly at room temperature, and other papers' can differ from it by 1 or 2%.", "A calculated cell leaves out zero-point and thermal expansion, unless its method names them.", "The starting structure is a measured one from the Crystallography Open Database, with 8 atoms in the primitive cell.", "A method without structure_from relaxed the crystal itself. Its time sums all of its runs on this crystal, with any search of magnetic orders. A method with structure_from starts from that ground state, whose runs its time leaves out, and so does one with relaxed_again_from, which then relaxes the crystal by its own method. Runs on elements and free atoms, which many crystals share, are mostly left out too. Machines differ, so like runs' times can differ severalfold. K-points are counted before symmetry."], "measured": [{"quantity": "volume", "value": 29.48, "conditions": "at an unlisted temperature", "source": "Zeitschrift für Physikalische Chemie, Abteilung B: Chemie der Elementarprozesse, Aufbau der Materie 37, 323, 1937; COD 1010292", "remark": "Cells that old were often given in kX units, and so may be 0.2% too short."}, {"quantity": "a", "value": 5.355, "conditions": "at an unlisted temperature", "source": "Zeitschrift für Physikalische Chemie, Abteilung B: Chemie der Elementarprozesse, Aufbau der Materie 37, 323, 1937; COD 1010292"}, {"quantity": "c", "value": 9.496, "conditions": "at an unlisted temperature", "source": "Zeitschrift für Physikalische Chemie, Abteilung B: Chemie der Elementarprozesse, Aufbau der Materie 37, 323, 1937; COD 1010292"}], "calculated": {"the local density approximation": [{"method": "LDA", "program": "our DFT code", "values": {"volume": 27.25, "a": 5.213, "c": 9.261}, "minus_measured": {"volume": -2.23, "a": -0.142, "c": -0.235}, "volume_above_measured_percent": -7.6, "vCPU_hours": 0.034, "longest_run": "Our DFT code, LDA relaxation (8 atoms, 144 k-points, 5 steps): 8 s on 4 vCPUs (Intel Xeon)"}], "GGAs": [{"method": "AM05", "program": "VASP 6.6.1", "values": {"volume": 29.41, "a": 5.346, "c": 9.506}, "minus_measured": {"volume": -0.07, "a": -0.009, "c": 0.01}, "volume_above_measured_percent": -0.2}, {"method": "BLYP", "program": "our DFT code", "values": {"volume": 30.61, "a": 5.417, "c": 9.637}, "minus_measured": {"volume": 1.13, "a": 0.062, "c": 0.141}, "volume_above_measured_percent": 3.8, "vCPU_hours": 0.037, "longest_run": "Our DFT code, BLYP relaxation (8 atoms, 108 k-points, 6 steps): 8 s on 4 vCPUs (Intel Xeon)"}, {"method": "PBE", "program": "VASP 6.6.1", "values": {"volume": 29.83, "a": 5.372, "c": 9.55}, "minus_measured": {"volume": 0.35, "a": 0.017, "c": 0.054}, "volume_above_measured_percent": 1.2}, {"method": "PBE", "program": "our DFT code", "values": {"volume": 29.82, "a": 5.37, "c": 9.552}, "minus_measured": {"volume": 0.34, "a": 0.015, "c": 0.056}, "volume_above_measured_percent": 1.2, "vCPU_hours": 0.047, "longest_run": "Our DFT code, PBE relaxation (8 atoms, 108 k-points, 6 steps): 8 s on 4 vCPUs (Intel Xeon)"}, {"method": "PBEsol", "program": "our DFT code", "values": {"volume": 28.89, "a": 5.314, "c": 9.449}, "minus_measured": {"volume": -0.59, "a": -0.041, "c": -0.047}, "volume_above_measured_percent": -2.0, "vCPU_hours": 0.034, "longest_run": "Our DFT code, PBEsol single point with band energies (8 atoms, 144 k-points, bands at 64 k-points): 8 s on 4 vCPUs (Intel Xeon)"}, {"method": "PBEsol", "program": "VASP 6.6.1", "values": {"volume": 28.91, "a": 5.316, "c": 9.452}, "minus_measured": {"volume": -0.57, "a": -0.039, "c": -0.044}, "volume_above_measured_percent": -1.9}, {"method": "revPBE", "program": "our DFT code", "values": {"volume": 31.11, "a": 5.446, "c": 9.691}, "minus_measured": {"volume": 1.63, "a": 0.091, "c": 0.195}, "volume_above_measured_percent": 5.5, "vCPU_hours": 0.048, "longest_run": "Our DFT code, revPBE single point with band energies (8 atoms, 144 k-points, bands at 64 k-points): 10 s on 4 vCPUs (Intel Xeon)"}, {"method": "RPBE", "program": "our DFT code", "values": {"volume": 31.27, "a": 5.455, "c": 9.707}, "minus_measured": {"volume": 1.79, "a": 0.1, "c": 0.211}, "volume_above_measured_percent": 6.1, "vCPU_hours": 0.049, "longest_run": "Our DFT code, RPBE relaxation (8 atoms, 108 k-points, 6 steps): 8 s on 4 vCPUs (Intel Xeon)"}], "GGAs with dispersion forces": [{"method": "BEEF-vdW", "program": "VASP 6.6.1", "values": {"volume": 29.9, "a": 5.377, "c": 9.552}, "minus_measured": {"volume": 0.42, "a": 0.022, "c": 0.056}, "volume_above_measured_percent": 1.4}, {"method": "optB86b-vdW", "program": "VASP 6.6.1", "values": {"volume": 29.08, "a": 5.327, "c": 9.465}, "minus_measured": {"volume": -0.4, "a": -0.028, "c": -0.031}, "volume_above_measured_percent": -1.4}, {"method": "optB88-vdW", "program": "VASP 6.6.1", "values": {"volume": 29.01, "a": 5.323, "c": 9.458}, "minus_measured": {"volume": -0.47, "a": -0.032, "c": -0.038}, "volume_above_measured_percent": -1.6}, {"method": "PBE+D3", "program": "our DFT code", "values": {"volume": 27.84, "a": 5.254, "c": 9.317}, "minus_measured": {"volume": -1.64, "a": -0.101, "c": -0.179}, "volume_above_measured_percent": -5.5, "vCPU_hours": 0.036, "longest_run": "Our DFT code, PBE+D3 single point with band energies (8 atoms, 144 k-points, bands at 64 k-points): 10 s on 4 vCPUs (Intel Xeon)"}, {"method": "rev-vdW-DF2", "program": "VASP 6.6.1", "values": {"volume": 29.16, "a": 5.332, "c": 9.475}, "minus_measured": {"volume": -0.32, "a": -0.023, "c": -0.021}, "volume_above_measured_percent": -1.1}, {"method": "revPBE+D3", "program": "our DFT code", "values": {"volume": 27.35, "a": 5.228, "c": 9.243}, "minus_measured": {"volume": -2.13, "a": -0.127, "c": -0.253}, "volume_above_measured_percent": -7.2, "vCPU_hours": 0.038, "longest_run": "Our DFT code, revPBE+D3 single point with band energies (8 atoms, 144 k-points, bands at 64 k-points): 8 s on 4 vCPUs (Intel Xeon)"}, {"method": "rVV10", "program": "VASP 6.6.1", "values": {"volume": 29.46, "a": 5.352, "c": 9.502}, "minus_measured": {"volume": -0.02, "a": -0.003, "c": 0.006}, "volume_above_measured_percent": -0.1}, {"method": "vdW-DF-cx", "program": "VASP 6.6.1", "values": {"volume": 29.67, "a": 5.361, "c": 9.535}, "minus_measured": {"volume": 0.19, "a": 0.006, "c": 0.039}, "volume_above_measured_percent": 0.6}, {"method": "vdW-DF2", "program": "VASP 6.6.1", "values": {"volume": 30.44, "a": 5.409, "c": 9.611}, "minus_measured": {"volume": 0.96, "a": 0.054, "c": 0.115}, "volume_above_measured_percent": 3.3}, {"method": "vdW-DF3-opt2", "program": "VASP 6.6.1", "values": {"volume": 28.87, "a": 5.314, "c": 9.442}, "minus_measured": {"volume": -0.61, "a": -0.041, "c": -0.054}, "volume_above_measured_percent": -2.1}], "meta-GGAs": [{"method": "LAK", "program": "VASP 6.6.1", "values": {"volume": 29.25, "a": 5.341, "c": 9.474}, "minus_measured": {"volume": -0.23, "a": -0.014, "c": -0.022}, "volume_above_measured_percent": -0.8}, {"method": "MS2", "program": "VASP 6.6.1", "values": {"volume": 28.98, "a": 5.32, "c": 9.462}, "minus_measured": {"volume": -0.5, "a": -0.035, "c": -0.034}, "volume_above_measured_percent": -1.7}, {"method": "OFR2", "program": "VASP 6.6.1", "values": {"volume": 28.23, "a": 5.271, "c": 9.386}, "minus_measured": {"volume": -1.25, "a": -0.084, "c": -0.11}, "volume_above_measured_percent": -4.2}, {"method": "revTPSS", "program": "VASP 6.6.1", "values": {"volume": 29.69, "a": 5.363, "c": 9.536}, "minus_measured": {"volume": 0.21, "a": 0.008, "c": 0.04}, "volume_above_measured_percent": 0.7}, {"method": "r²SCAN", "program": "our DFT code", "values": {"volume": 29.15, "a": 5.33, "c": 9.48}, "minus_measured": {"volume": -0.33, "a": -0.025, "c": -0.016}, "volume_above_measured_percent": -1.1, "vCPU_hours": 0.06, "longest_run": "Our DFT code, r²SCAN single point with band energies (8 atoms, 144 k-points, bands at 64 k-points): 12 s on 4 vCPUs (Intel Xeon)"}, {"method": "r²SCAN", "program": "VASP 6.6.1", "values": {"volume": 29.01, "a": 5.321, "c": 9.465}, "minus_measured": {"volume": -0.47, "a": -0.034, "c": -0.031}, "volume_above_measured_percent": -1.6}, {"method": "r²SCAN", "program": "ABINIT 10.8.3", "values": {"volume": 29.3, "a": 5.34, "c": 9.494}, "minus_measured": {"volume": -0.18, "a": -0.015, "c": -0.002}, "volume_above_measured_percent": -0.6}, {"method": "r²SCAN+D3", "program": "our DFT code", "values": {"volume": 28.21, "a": 5.274, "c": 9.37}, "minus_measured": {"volume": -1.27, "a": -0.081, "c": -0.126}, "volume_above_measured_percent": -4.3, "vCPU_hours": 0.04, "longest_run": "Our DFT code, r²SCAN+D3 relaxation (8 atoms, 108 k-points, 5 steps): 9 s on 4 vCPUs (Intel Xeon)"}, {"method": "r²SCAN+D4", "program": "our DFT code", "values": {"volume": 28.92, "a": 5.315, "c": 9.454}, "minus_measured": {"volume": -0.56, "a": -0.04, "c": -0.042}, "volume_above_measured_percent": -1.9, "vCPU_hours": 0.038, "longest_run": "Our DFT code, r²SCAN+D4 relaxation (8 atoms, 108 k-points, 4 steps): 8 s on 4 vCPUs (Intel Xeon)"}, {"method": "r²SCAN+rVV10", "program": "our DFT code", "values": {"volume": 28.75, "a": 5.305, "c": 9.436}, "minus_measured": {"volume": -0.73, "a": -0.05, "c": -0.06}, "volume_above_measured_percent": -2.5, "vCPU_hours": 0.066, "longest_run": "Our DFT code, r²SCAN+rVV10 single point with band energies (8 atoms, 144 k-points, bands at 64 k-points): 14 s on 4 vCPUs (Intel Xeon)"}, {"method": "r²SCAN-L", "program": "VASP 6.6.1", "values": {"volume": 28.55, "a": 5.294, "c": 9.409}, "minus_measured": {"volume": -0.93, "a": -0.061, "c": -0.087}, "volume_above_measured_percent": -3.2}, {"method": "SCAN", "program": "VASP 6.6.1", "values": {"volume": 28.79, "a": 5.308, "c": 9.437}, "minus_measured": {"volume": -0.69, "a": -0.047, "c": -0.059}, "volume_above_measured_percent": -2.3}], "hybrid functionals": [{"method": "B3LYP", "program": "our DFT code", "values": {"volume": 29.76, "a": 5.368, "c": 9.542}, "minus_measured": {"volume": 0.28, "a": 0.013, "c": 0.046}, "volume_above_measured_percent": 1.0, "vCPU_hours": 0.44, "longest_run": "Our DFT code, B3LYP relaxation (8 atoms, 48 k-points, 4 steps): 36 s on 16 vCPUs (Intel Xeon)"}, {"method": "HSE06", "program": "our DFT code", "values": {"volume": 29.15, "a": 5.33, "c": 9.48}, "minus_measured": {"volume": -0.33, "a": -0.025, "c": -0.016}, "volume_above_measured_percent": -1.1, "vCPU_hours": 0.47, "longest_run": "Our DFT code, HSE06 single point with band energies (8 atoms, 75 k-points, bands at 1 k-point): 50 s on 16 vCPUs (Intel Xeon)"}, {"method": "HSE06", "program": "VASP 6.6.1", "values": {"volume": 29.28, "a": 5.348, "c": 9.459}, "minus_measured": {"volume": -0.2, "a": -0.007, "c": -0.037}, "volume_above_measured_percent": -0.7}, {"method": "HSE06+D3", "program": "our DFT code", "values": {"volume": 26.56, "a": 5.178, "c": 9.152}, "minus_measured": {"volume": -2.92, "a": -0.177, "c": -0.344}, "volume_above_measured_percent": -9.9, "vCPU_hours": 0.23, "longest_run": "Our DFT code, HSE06+D3 relaxation (8 atoms, 48 k-points, 5 steps): 26 s on 16 vCPUs (AMD EPYC)"}, {"method": "HSEsol", "program": "our DFT code", "values": {"volume": 28.62, "a": 5.299, "c": 9.414}, "minus_measured": {"volume": -0.86, "a": -0.056, "c": -0.082}, "volume_above_measured_percent": -2.9, "vCPU_hours": 0.53, "longest_run": "Our DFT code, HSEsol relaxation (8 atoms, 48 k-points, 4 steps): 56 s on 16 vCPUs (AMD EPYC)"}, {"method": "PBE0", "program": "our DFT code", "values": {"volume": 29.15, "a": 5.33, "c": 9.48}, "minus_measured": {"volume": -0.33, "a": -0.025, "c": -0.016}, "volume_above_measured_percent": -1.1, "vCPU_hours": 0.43, "longest_run": "Our DFT code, PBE0 single point with band energies (8 atoms, 75 k-points, bands at 1 k-point): 49 s on 16 vCPUs (Intel Xeon)"}, {"method": "r²SCAN0", "program": "our DFT code", "values": {"volume": 28.83, "a": 5.309, "c": 9.447}, "minus_measured": {"volume": -0.65, "a": -0.046, "c": -0.049}, "volume_above_measured_percent": -2.2, "vCPU_hours": 0.23, "longest_run": "Our DFT code, r²SCAN0 relaxation (8 atoms, 48 k-points, 4 steps): 22 s on 16 vCPUs (AMD EPYC)"}, {"method": "r²SCANh", "program": "our DFT code", "values": {"volume": 29.12, "a": 5.328, "c": 9.473}, "minus_measured": {"volume": -0.36, "a": -0.027, "c": -0.023}, "volume_above_measured_percent": -1.2, "vCPU_hours": 0.34, "longest_run": "Our DFT code, r²SCANh single point with band energies (8 atoms, 75 k-points, bands at 1 k-point): 37 s on 16 vCPUs (Intel Xeon)"}]}}